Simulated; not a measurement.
{"formula": "VCl3", "space_group": "R-3", "property": "cell", "units": {"volume": "Å³ per atom", "a": "Å", "c": "Å"}, "notes": ["The measured volume is a single paper's, mostly at room temperature, and other papers' can differ from it by 1 or 2%.", "A calculated cell leaves out zero-point and thermal expansion, unless its method names them.", "The starting structure is a measured one from the Crystallography Open Database, with 8 atoms in the primitive cell.", "The ground states with a U are in r²SCAN+U+rVV10 (U = 1 eV on V) and PBE+U (U = 2.4 eV on V).", "Each ground state has the lowest of a few collinear magnetic orders, which needn't be the real crystal's.", "A method without structure_from relaxed the crystal itself. Its time sums all of its runs on this crystal, with any search of magnetic orders. A method with structure_from starts from that ground state, whose runs its time leaves out, and so does one with relaxed_again_from, which then relaxes the crystal by its own method. Runs on elements and free atoms, which many crystals share, are mostly left out too. Machines differ, so like runs' times can differ severalfold. K-points are counted before symmetry."], "notes_on_several_methods": [{"methods": ["LDA", "AM05", "BLYP", "PBE", "PBEsol", "revPBE", "RPBE", "BEEF-vdW", "optB86b-vdW", "optB88-vdW", "PBE+D3", "rev-vdW-DF2", "revPBE+D3", "rVV10", "vdW-DF-cx", "vdW-DF3-opt2"], "note": "The ground state's runs didn't search the filling of the open d or f shell, so a state of lower energy, perhaps with a gap, may have been missed."}], "caution": "Some of these results are doubtful; see the notes after them.", "measured": [{"quantity": "volume", "value": 22.62, "conditions": "at an unlisted temperature", "source": "Klemm and Krose, Zeitschrift für anorganische und allgemeine Chemie 253, 218, 1947; COD 1536707", "remark": "Cells that old were often given in kX units, and so may be 0.2% too short."}, {"quantity": "a", "value": 6.012, "conditions": "at an unlisted temperature", "source": "Klemm and Krose, Zeitschrift für anorganische und allgemeine Chemie 253, 218, 1947; COD 1536707"}, {"quantity": "c", "value": 17.34, "conditions": "at an unlisted temperature", "source": "Klemm and Krose, Zeitschrift für anorganische und allgemeine Chemie 253, 218, 1947; COD 1536707"}], "calculated": {"learned potentials": [{"method": "MACE-MPA-0 (a learned potential that was trained on PBE), at its own relaxed structure and not DFT's", "program": "UPET 0.3.1; MACE 0.3.16; ASE 3.30", "calculation": "a look by learned potentials", "notes": ["If its parts are held together only weakly, the volume can be far off, since the energy then changes little with the gaps between them and no potential has dispersion."], "values": {"volume": 25.45}, "minus_measured": {"volume": 2.83}, "vCPU_hours": 0.7, "longest_run": "The learned potentials MACE-MPA-0, PET-MAD, PET-OMat and PET-OMATPES, relaxation in each (20 atoms): 90 s on 4 vCPUs (AMD EPYC)", "time_is_shared_with": ["PET-OMATPES", "PET-OMat"]}, {"method": "PET-OMat (a learned potential that was trained on PBE), at its own relaxed structure and not DFT's", "program": "UPET 0.3.1; MACE 0.3.16; ASE 3.30", "calculation": "a look by learned potentials", "notes": ["If its parts are held together only weakly, the volume can be far off, since the energy then changes little with the gaps between them and no potential has dispersion."], "values": {"volume": 26.7}, "minus_measured": {"volume": 4.08}, "vCPU_hours": 0.7, "longest_run": "The learned potentials MACE-MPA-0, PET-MAD, PET-OMat and PET-OMATPES, relaxation in each (20 atoms): 90 s on 4 vCPUs (AMD EPYC)", "time_is_shared_with": ["PET-OMATPES", "MACE-MPA-0"]}, {"method": "PET-OMATPES (a learned potential that was trained on r²SCAN), at its own relaxed structure and not DFT's", "program": "UPET 0.3.1; MACE 0.3.16; ASE 3.30", "calculation": "a look by learned potentials", "qualified_as": {"volume": "in space group P-1"}, "notes": ["If its parts are held together only weakly, the volume can be far off, since the energy then changes little with the gaps between them and no potential has dispersion."], "values": {"volume": 24.68}, "minus_measured": {"volume": 2.06}, "vCPU_hours": 0.7, "longest_run": "The learned potentials MACE-MPA-0, PET-MAD, PET-OMat and PET-OMATPES, relaxation in each (20 atoms): 90 s on 4 vCPUs (AMD EPYC)", "time_is_shared_with": ["PET-OMat", "MACE-MPA-0"]}], "the local density approximation": [{"method": "LDA", "program": "our DFT code", "values": {"volume": 20.23, "a": 5.783, "c": 16.763}, "minus_measured": {"volume": -2.39, "a": -0.229, "c": -0.577}, "volume_above_measured_percent": -10.6, "magnetic_order": "ferromagnetic", "vCPU_hours": 1.6, "longest_run": "Our DFT code, LDA relaxation (32 atoms, 216 k-points, spin-polarised, 2 steps): 1.9 min on 16 vCPUs (Intel Xeon)"}], "GGAs": [{"method": "AM05", "program": "VASP 6.6.1", "caution": "Some of these results are doubtful; see the notes after them.", "values": {"volume": 38.42}, "minus_measured": {"volume": 15.8}, "volume_above_measured_percent": 69.9, "magnetic_order": "ferromagnetic, undecided"}, {"method": "BLYP", "program": "our DFT code", "caution": "Some of these results are doubtful; see the notes after them.", "values": {"volume": 46.75}, "minus_measured": {"volume": 24.13}, "volume_above_measured_percent": 106.7, "magnetic_order": "ferromagnetic, undecided", "vCPU_hours": 1.2, "longest_run": "Our DFT code, BLYP relaxation (16 atoms, 30 k-points, spin-polarised, 15 steps): 54 s on 16 vCPUs (Intel Xeon)"}, {"method": "PBE", "program": "VASP 6.6.1", "caution": "Some of these results are doubtful; see the notes after them.", "values": {"volume": 28.33, "a": 6.247, "c": 20.114}, "minus_measured": {"volume": 5.71, "a": 0.235, "c": 2.774}, "volume_above_measured_percent": 25.3, "magnetic_order": "ferromagnetic, undecided"}, {"method": "PBE", "program": "our DFT code", "caution": "Some of these results are doubtful; see the notes after them.", "values": {"volume": 28.31, "a": 6.248, "c": 20.1}, "minus_measured": {"volume": 5.69, "a": 0.236, "c": 2.76}, "volume_above_measured_percent": 25.2, "magnetic_order": "ferromagnetic, undecided", "vCPU_hours": 0.68, "longest_run": "Our DFT code, PBE relaxation (8 atoms, 98 k-points, spin-polarised, 10 steps): 19 s on 4 vCPUs (Intel Xeon)"}, {"method": "PBEsol", "program": "our DFT code", "values": {"volume": 23.07, "a": 5.91, "c": 18.305}, "minus_measured": {"volume": 0.45, "a": -0.102, "c": 0.965}, "volume_above_measured_percent": 2.0, "magnetic_order": "ferromagnetic, undecided", "vCPU_hours": 0.85, "longest_run": "Our DFT code, PBEsol relaxation (16 atoms, 324 k-points, spin-polarised, 6 steps): 33 s on 16 vCPUs (AMD EPYC)"}, {"method": "PBEsol", "program": "VASP 6.6.1", "values": {"volume": 23.04, "a": 5.911, "c": 18.275}, "minus_measured": {"volume": 0.42, "a": -0.101, "c": 0.935}, "volume_above_measured_percent": 1.9, "magnetic_order": "ferromagnetic, undecided"}, {"method": "revPBE", "program": "our DFT code", "caution": "Some of these results are doubtful; see the notes after them.", "values": {"volume": 34.45, "a": 6.341, "c": 23.744}, "minus_measured": {"volume": 11.83, "a": 0.329, "c": 6.404}, "volume_above_measured_percent": 52.3, "magnetic_order": "ferromagnetic, undecided", "vCPU_hours": 1.4, "longest_run": "Our DFT code, revPBE relaxation (32 atoms, 3×3×3 k-mesh, spin-polarised, 8 steps): 82 s on 16 vCPUs (Intel Xeon)"}, {"method": "RPBE", "program": "our DFT code", "caution": "Some of these results are doubtful; see the notes after them.", "values": {"volume": 31.46, "a": 6.36, "c": 21.555}, "minus_measured": {"volume": 8.84, "a": 0.348, "c": 4.215}, "volume_above_measured_percent": 39.1, "magnetic_order": "ferromagnetic, undecided", "vCPU_hours": 1.7, "longest_run": "Our DFT code, RPBE relaxation (32 atoms, 3×3×3 k-mesh, spin-polarised, 12 steps): 2.7 min on 16 vCPUs (Intel Xeon)"}], "GGAs with dispersion forces": [{"method": "BEEF-vdW", "program": "VASP 6.6.1", "values": {"volume": 25.79, "a": 6.264, "c": 18.218}, "minus_measured": {"volume": 3.17, "a": 0.252, "c": 0.878}, "volume_above_measured_percent": 14.1, "magnetic_order": "ferromagnetic, undecided"}, {"method": "optB86b-vdW", "program": "VASP 6.6.1", "values": {"volume": 21.93, "a": 5.935, "c": 17.256}, "minus_measured": {"volume": -0.69, "a": -0.077, "c": -0.084}, "volume_above_measured_percent": -3.0, "magnetic_order": "ferromagnetic, undecided"}, {"method": "optB88-vdW", "program": "VASP 6.6.1", "values": {"volume": 22.19, "a": 5.973, "c": 17.24}, "minus_measured": {"volume": -0.43, "a": -0.039, "c": -0.1}, "volume_above_measured_percent": -1.9, "magnetic_order": "ferromagnetic, undecided"}, {"method": "PBE+D3", "program": "our DFT code", "values": {"volume": 22.04, "a": 5.934, "c": 17.341}, "minus_measured": {"volume": -0.58, "a": -0.078, "c": 0.001}, "volume_above_measured_percent": -2.6, "magnetic_order": "ferromagnetic", "vCPU_hours": 1.4, "longest_run": "Our DFT code, PBE+D3 relaxation (32 atoms, 216 k-points, spin-polarised, 2 steps): 71 s on 16 vCPUs (AMD EPYC)"}, {"method": "rev-vdW-DF2", "program": "VASP 6.6.1", "values": {"volume": 22.02, "a": 5.945, "c": 17.268}, "minus_measured": {"volume": -0.6, "a": -0.067, "c": -0.072}, "volume_above_measured_percent": -2.6, "magnetic_order": "ferromagnetic, undecided"}, {"method": "revPBE+D3", "program": "our DFT code", "values": {"volume": 21.46, "a": 5.905, "c": 17.056}, "minus_measured": {"volume": -1.16, "a": -0.107, "c": -0.284}, "volume_above_measured_percent": -5.1, "magnetic_order": "ferromagnetic", "vCPU_hours": 1.5, "longest_run": "Our DFT code, revPBE+D3 relaxation (32 atoms, 72 k-points, spin-polarised, 10 steps): 57 s on 16 vCPUs (AMD EPYC)"}, {"method": "rVV10", "program": "VASP 6.6.1", "values": {"volume": 22.26, "a": 5.998, "c": 17.149}, "minus_measured": {"volume": -0.36, "a": -0.014, "c": -0.191}, "volume_above_measured_percent": -1.6, "magnetic_order": "ferromagnetic, undecided"}, {"method": "vdW-DF-cx", "program": "VASP 6.6.1", "values": {"volume": 22.07, "a": 5.917, "c": 17.471}, "minus_measured": {"volume": -0.55, "a": -0.095, "c": 0.131}, "volume_above_measured_percent": -2.4, "magnetic_order": "ferromagnetic, undecided"}, {"method": "vdW-DF2", "program": "VASP 6.6.1", "values": {"volume": 24.27, "a": 6.174, "c": 17.646}, "minus_measured": {"volume": 1.65, "a": 0.162, "c": 0.306}, "volume_above_measured_percent": 7.3, "magnetic_order": "ferromagnetic, undecided"}, {"method": "vdW-DF3-opt2", "program": "VASP 6.6.1", "values": {"volume": 21.64, "a": 5.92, "c": 17.114}, "minus_measured": {"volume": -0.98, "a": -0.092, "c": -0.226}, "volume_above_measured_percent": -4.3, "magnetic_order": "ferromagnetic"}], "meta-GGAs": [{"method": "LAK", "program": "VASP 6.6.1", "values": {"volume": 23.3, "a": 6.116, "c": 17.266}, "minus_measured": {"volume": 0.68, "a": 0.104, "c": -0.074}, "volume_above_measured_percent": 3.0, "magnetic_order": "ferromagnetic, undecided"}, {"method": "MS2", "program": "VASP 6.6.1", "values": {"volume": 24.77, "a": 6.091, "c": 18.498}, "minus_measured": {"volume": 2.15, "a": 0.079, "c": 1.158}, "volume_above_measured_percent": 9.5, "magnetic_order": "ferromagnetic, undecided"}, {"method": "revTPSS", "program": "VASP 6.6.1", "caution": "Some of these results are doubtful; see the notes after them.", "values": {"volume": 30.18, "a": 6.139, "c": 22.193}, "minus_measured": {"volume": 7.56, "a": 0.127, "c": 4.853}, "volume_above_measured_percent": 33.4, "magnetic_order": "ferromagnetic, undecided"}, {"method": "r²SCAN", "program": "our DFT code", "values": {"volume": 24.49, "a": 6.125, "c": 18.09}, "minus_measured": {"volume": 1.87, "a": 0.113, "c": 0.75}, "volume_above_measured_percent": 8.3, "magnetic_order": "antiferromagnetic", "vCPU_hours": 5.2, "longest_run": "Our DFT code, r²SCAN relaxation (32 atoms, 30 k-points, spin-polarised, 14 steps): 2.7 min on 16 vCPUs (Intel Xeon)"}, {"method": "r²SCAN", "program": "VASP 6.6.1", "values": {"volume": 24.48, "a": 6.119, "c": 18.121}, "minus_measured": {"volume": 1.86, "a": 0.107, "c": 0.781}, "volume_above_measured_percent": 8.3, "magnetic_order": "ferromagnetic, undecided"}, {"method": "r²SCAN", "program": "ABINIT 10.8.3", "values": {"volume": 24.7, "a": 6.14, "c": 18.158}, "minus_measured": {"volume": 2.08, "a": 0.128, "c": 0.818}, "volume_above_measured_percent": 9.2, "magnetic_order": "antiferromagnetic"}, {"method": "r²SCAN+D3", "program": "our DFT code", "values": {"volume": 23.08, "a": 6.074, "c": 17.336}, "minus_measured": {"volume": 0.46, "a": 0.062, "c": -0.004}, "volume_above_measured_percent": 2.1, "magnetic_order": "antiferromagnetic", "vCPU_hours": 2.5, "longest_run": "Our DFT code, r²SCAN+D3 relaxation (32 atoms, 30 k-points, spin-polarised, 11 steps): 61 s on 16 vCPUs (AMD EPYC)"}, {"method": "r²SCAN+D4", "program": "our DFT code", "values": {"volume": 23.47, "a": 6.091, "c": 17.528}, "minus_measured": {"volume": 0.85, "a": 0.079, "c": 0.188}, "volume_above_measured_percent": 3.8, "magnetic_order": "antiferromagnetic", "vCPU_hours": 2.9, "longest_run": "Our DFT code, r²SCAN+D4 relaxation (32 atoms, 30 k-points, spin-polarised, 11 steps): 90 s on 16 vCPUs (AMD EPYC)"}, {"method": "r²SCAN+rVV10", "program": "our DFT code", "values": {"volume": 22.94, "a": 6.068, "c": 17.268}, "minus_measured": {"volume": 0.32, "a": 0.056, "c": -0.072}, "volume_above_measured_percent": 1.4, "magnetic_order": "antiferromagnetic", "vCPU_hours": 3.3, "longest_run": "Our DFT code, r²SCAN+rVV10 relaxation (8 atoms, 6×6×6 k-mesh, spin-polarised, 4 steps): 67 s on 16 vCPUs (AMD EPYC)"}, {"method": "r²SCAN-L", "program": "VASP 6.6.1", "values": {"volume": 23.34, "a": 6.03, "c": 17.79}, "minus_measured": {"volume": 0.72, "a": 0.018, "c": 0.45}, "volume_above_measured_percent": 3.2, "magnetic_order": "ferromagnetic, undecided"}, {"method": "SCAN", "program": "VASP 6.6.1", "values": {"volume": 24.01, "a": 6.107, "c": 17.836}, "minus_measured": {"volume": 1.39, "a": 0.095, "c": 0.496}, "volume_above_measured_percent": 6.1, "magnetic_order": "antiferromagnetic"}], "functionals with a Hubbard U": [{"method": "PBE+U", "program": "our DFT code", "caution": "Some of these results are doubtful; see the notes after them.", "values": {"volume": 28.5}, "minus_measured": {"volume": 5.88}, "volume_above_measured_percent": 26.0, "magnetic_order": "ferromagnetic, undecided", "vCPU_hours": 2.5, "longest_run": "Our DFT code, PBE+U relaxation (8 atoms, 4×4×4 k-mesh, spin-polarised, 31 steps): 7.8 min on 4 vCPUs (Intel Xeon)", "notes_on_the_results": {"notes": ["Its relaxed structure has space group P-1."]}}, {"method": "r²SCAN+U+rVV10", "program": "our DFT code", "values": {"volume": 23.1}, "minus_measured": {"volume": 0.48}, "volume_above_measured_percent": 2.1, "magnetic_order": "antiferromagnetic", "vCPU_hours": 2.9, "longest_run": "Our DFT code, r²SCAN+U+rVV10 search for the lowest filling of the orbitals (8 atoms, 3×3×3 k-mesh, spin-polarised, light settings): 2.5 min on 4 vCPUs (Intel Xeon)", "notes_on_the_results": {"notes": ["Its relaxed structure has space group P-1."]}}], "hybrid functionals": [{"method": "B3LYP", "program": "our DFT code", "caution": "Some of these results are doubtful; see the notes after them.", "values": {"volume": 42.66}, "minus_measured": {"volume": 20.04}, "volume_above_measured_percent": 88.6, "magnetic_order": "ferromagnetic", "vCPU_hours": 36, "longest_run": "Our DFT code, B3LYP relaxation (16 atoms, 32 k-points, spin-polarised, 22 steps): 24 min on 32 vCPUs (Intel Xeon)", "notes_on_the_results": {"notes": ["Its relaxed structure has space group P-1."]}}, {"method": "HSE06", "program": "our DFT code", "caution": "Some of these results are doubtful; see the notes after them.", "values": {"volume": 27.56, "a": 6.147, "c": 20.209}, "minus_measured": {"volume": 4.94, "a": 0.135, "c": 2.869}, "volume_above_measured_percent": 21.8, "magnetic_order": "ferromagnetic, undecided", "vCPU_hours": 19, "longest_run": "Our DFT code, HSE06 single point (16 atoms, 32 k-points, spin-polarised): 8.1 min on 32 vCPUs (Intel Xeon)"}, {"method": "HSE06+D3", "program": "our DFT code", "values": {"volume": 22.54, "a": 6.017, "c": 17.256}, "minus_measured": {"volume": -0.08, "a": 0.005, "c": -0.084}, "volume_above_measured_percent": -0.3, "magnetic_order": "ferromagnetic", "vCPU_hours": 14, "longest_run": "Our DFT code, HSE06+D3 single point (16 atoms, 32 k-points, spin-polarised): 7.0 min on 32 vCPUs (Intel Xeon)"}, {"method": "HSEsol", "program": "our DFT code", "values": {"volume": 25.0, "a": 6.055, "c": 18.899}, "minus_measured": {"volume": 2.38, "a": 0.043, "c": 1.559}, "volume_above_measured_percent": 10.6, "magnetic_order": "ferromagnetic", "vCPU_hours": 113, "longest_run": "Our DFT code, HSEsol relaxation (16 atoms, 32 k-points, spin-polarised, 9 steps): 81 min on 32 vCPUs (Intel Xeon)"}, {"method": "PBE0", "program": "our DFT code", "caution": "Some of these results are doubtful; see the notes after them.", "values": {"volume": 27.55, "a": 6.145, "c": 20.218}, "minus_measured": {"volume": 4.93, "a": 0.133, "c": 2.878}, "volume_above_measured_percent": 21.8, "magnetic_order": "ferromagnetic, undecided", "vCPU_hours": 24, "longest_run": "Our DFT code, PBE0 single point (16 atoms, 32 k-points, spin-polarised): 10 min on 32 vCPUs (AMD EPYC)"}, {"method": "r²SCAN0", "program": "our DFT code", "values": {"volume": 24.67, "a": 6.106, "c": 18.336}, "minus_measured": {"volume": 2.05, "a": 0.094, "c": 0.996}, "volume_above_measured_percent": 9.1, "magnetic_order": "ferromagnetic", "vCPU_hours": 27, "longest_run": "Our DFT code, r²SCAN0 single point (16 atoms, 32 k-points, spin-polarised): 15 min on 32 vCPUs (Intel Xeon)"}, {"method": "r²SCANh", "program": "our DFT code", "values": {"volume": 24.54, "a": 6.117, "c": 18.173}, "minus_measured": {"volume": 1.92, "a": 0.105, "c": 0.833}, "volume_above_measured_percent": 8.5, "magnetic_order": "antiferromagnetic", "vCPU_hours": 20, "longest_run": "Our DFT code, r²SCANh single point (16 atoms, 32 k-points, spin-polarised): 8.9 min on 32 vCPUs (Intel Xeon)"}]}, "without_a_value": [{"methods": ["OFR2 in VASP"], "why": "Our set-up doesn't run it."}], "notes_on_the_results": {"notes_on_several_methods": [{"methods": ["AM05", "BLYP", "revPBE", "RPBE", "revTPSS"], "note": "Its relaxation moved far from the starting structure, so its bonding may differ from the real crystal's."}, {"methods": ["AM05", "BLYP", "PBE", "revPBE", "RPBE", "revTPSS", "PBE+U", "B3LYP", "HSE06", "PBE0"], "note": "Its layers, chains or molecules are all but unbound in this functional, so its volume probably depends on where the relaxation stopped."}]}}